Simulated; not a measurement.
{"formula": "InP", "space_group": "F-43m", "property": "thermal conductivity of the lattice", "units": {"thermal conductivity of the lattice": "W/(m K)"}, "notes": ["Defects scatter too, so a real sample's value tends to lie below a perfect crystal's.", "The starting structure is a measured one from the Crystallography Open Database, with 2 atoms in the primitive cell.", "A method without structure_from relaxed the crystal itself. Its time sums all of its runs on this crystal, with any search of magnetic orders. A method with structure_from starts from that ground state, whose runs its time leaves out, and so does one with relaxed_again_from, which then relaxes the crystal by its own method. Runs on elements and free atoms, which many crystals share, are mostly left out too. Machines differ, so like runs' times can differ severalfold. K-points are counted before symmetry."], "measured": [{"quantity": "thermal conductivity of the lattice", "value": 68, "conditions": "at 300 K", "source": "quoted by Adachi, Properties of Semiconductor Alloys, 2009"}], "calculated": {"other methods": [{"method": "Slack's formula on r²SCAN's elastic constants, at 300 K", "program": "dft", "structure_from": "r²SCAN", "calculation": "Christoffel's equation for sound", "notes": ["This is Slack's formula, with a Grüneisen parameter that is only guessed from Poisson's ratio. No scattering of phonons was calculated, and it is often over twofold off."], "values": {"thermal conductivity of the lattice": 13.6}, "minus_measured": {"thermal conductivity of the lattice": -54.4}, "vCPU_hours": 0.023, "longest_run": "r²SCAN relaxation in a fixed cell for the elastic constants (2 atoms, 7×7×7 k-mesh, 3 steps): 12 s on 4 vCPUs (Intel Xeon)"}]}}